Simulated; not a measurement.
{"formula": "Cr", "space_group": "Im-3m", "property": "thermal expansion", "units": {"linear thermal expansion": "10⁻⁶/K"}, "notes": ["The starting structure is a measured one from the Crystallography Open Database, with 1 atom in the primitive cell.", "Each ground state has the lowest of a few collinear magnetic orders, which needn't be the real crystal's.", "A method without structure_from relaxed the crystal itself. Its time sums all of its runs on this crystal, with any search of magnetic orders. A method with structure_from starts from that ground state, whose runs its time leaves out, and so does one with relaxed_again_from, which then relaxes the crystal by its own method. Runs on elements and free atoms, which many crystals share, are mostly left out too. Machines differ, so like runs' times can differ severalfold. K-points are counted before symmetry."], "measured": [{"quantity": "linear thermal expansion", "value": 5.1, "conditions": "in an anomaly at the antiferromagnetic transition, at 293 K, from a compilation of the literature, on a vacuum-annealed sample", "source": "assessed by Corruccini and Gniewek, NBS Monograph 29, 1961"}], "calculated": {"learned potentials": [{"method": "PET-OMat, quasi-harmonic to first order, on a structure that the potential relaxed and DFT didn't, at 300 K", "program": "the learned potential PET-OMat", "relaxed_again_from": "r²SCAN", "calculation": "quasi-harmonic phonons in a learned potential", "notes": ["This first-order formula was chosen here over the full quasi-harmonic one because it matched measured expansions better, and this crystal may have been among those compared."], "values": {"linear thermal expansion": 7.87}, "minus_measured": {"linear thermal expansion": 2.77}, "vCPU_hours": 0.037, "longest_run": "The learned potential PET-OMat, relaxation, and quasi-harmonic phonons in supercells (1-atom unit cell): 22 s on 4 vCPUs (AMD EPYC)"}], "meta-GGAs": [{"method": "r²SCAN, quasi-harmonic to first order, at 300 K", "program": "The DFT code; the learned potential PET-OMat", "structure_from": "r²SCAN", "calculation": "quasi-harmonic phonons", "magnetic_order_of_its_ground_state": "antiferromagnetic", "notes": ["Learned potentials only chose its wavevectors and screened its stability.", "In our test the first-order coefficient in plain r²SCAN was 15% too low for Ti, and 11% for Cu.", "This first-order formula was chosen here over the full quasi-harmonic one because it matched measured expansions better, and this crystal may have been among those compared."], "values": {"linear thermal expansion": 12.2}, "minus_measured": {"linear thermal expansion": 7.1}, "vCPU_hours": 8.2, "longest_run": "r²SCAN single point (4 atoms, 8×8×8 k-mesh, spin-polarised): 1.9 min on 4 vCPUs (Intel Xeon)"}]}, "without_a_value": [{"methods": ["quasi-harmonic phonons (functional: PBEsol), on r²SCAN"], "why": "It ran, and gave no value of this that we count. Its report says: The expansion isn't settled, since that state's volume is 14% smaller than the ground state's, so its expansion would be another crystal's."}, {"methods": ["quasi-harmonic phonons in a learned potential (potential: PET-MAD), on r²SCAN"], "why": "Our set-up doesn't run it: PET-MAD learned from calculations without spin."}, {"methods": ["quasi-harmonic phonons in a learned potential (potential: PET-OMAD), on r²SCAN"], "why": "Our set-up doesn't run it: PET-OMAD learned from calculations without spin."}]}